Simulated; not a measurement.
{"formula": "NiWO4", "space_group": "P2/c", "property": "formation and cohesive energy", "units": {"formation energy": "eV per atom", "cohesive energy": "eV per atom"}, "notes": ["A measured enthalpy of formation is usually for about 298 K, and from the elements in their standard states. It includes zero-point motion and the heat that the compound and its elements take up from 0 K, which a calculated formation energy leaves out.", "The measured volume is a single paper's, mostly at room temperature, and other papers' can differ from it by 1 or 2%.", "The starting structure is a measured one from the Crystallography Open Database, with 12 atoms in the primitive cell.", "The ground states with a U are in r²SCAN+U (U = 2.4 eV on Ni and 3 eV on W) and PBE+U (U = 6.2 eV on Ni and 6.2 eV on W).", "Each ground state has the lowest of a few collinear magnetic orders, which needn't be the real crystal's.", "A method without structure_from relaxed the crystal itself. Its time sums all of its runs on this crystal, with any search of magnetic orders. A method with structure_from starts from that ground state, whose runs its time leaves out, and so does one with relaxed_again_from, which then relaxes the crystal by its own method. Runs on elements and free atoms, which many crystals share, are mostly left out too. Machines differ, so like runs' times can differ severalfold. K-points are counted before symmetry."], "notes_on_several_methods": [{"methods": ["B3LYP", "HSE06", "HSE06+D3", "HSEsol", "PBE0", "r²SCAN0", "r²SCANh", "HSE06, corrected for spin–orbit coupling"], "note": "Elemental Ni's magnetic order and energy are in doubt, since its d orbitals have several states. In our tests in HSE06, a ferromagnet of lower symmetry lay 0.05 eV per atom below the cubic one that was compared."}], "measured": [{"quantity": "enthalpy of formation", "value": -1.947, "conditions": "at 298.15 K, from calorimetry and free-energy measurements, taken here to be of the form with space group P2/c", "source": "assessed by Markondeya Raj, Bulletin of Materials Science, 1995"}, {"quantity": "cohesive energy", "value": 5.88, "conditions": "as an enthalpy, which we made from the first enthalpy of formation above and the elements' measured enthalpies of atomisation at 298 K", "source": "for the elements, McBride et al., NASA Glenn Coefficients for Calculating Thermodynamic Properties of Individual Species, 2002; Cox et al., CODATA Key Values for Thermodynamics, 1989", "remark": "Vibrations, and the free atoms' spin–orbit coupling, usually put such a value below the cohesive energy that is calculated without them, most of all with light or with heavy elements."}], "calculated": {"learned potentials": [{"method": "PET-OMATPES (a learned potential that was trained on r²SCAN), at its own relaxed structure and not DFT's", "program": "UPET 0.3.1; MACE 0.3.16; ASE 3.30", "values": {"formation energy": -1.938}, "minus_measured": {"formation energy": 0.009}, "vCPU_hours": 2.3, "longest_run": "The learned potentials MACE-MPA-0, PET-MAD, PET-OMat and PET-OMATPES, relaxation in each (196 atoms): 4.3 min on 16 vCPUs (AMD EPYC)"}], "the local density approximation": [{"method": "LDA", "program": "our DFT code", "notes": ["Its PAW files were made for PBE, and in tests two programs' LDA formation energies typically differed by 0.01 eV per atom, and by 0.02 in oxides."], "values": {"formation energy": -1.95}, "minus_measured": {"formation energy": -0.003}, "volume_above_measured_percent": -6.4, "magnetic_order": "antiferromagnetic", "vCPU_hours": 2.3, "longest_run": "Our DFT code, LDA relaxation (24 atoms, 72 k-points, spin-polarised, 6 steps): 91 s on 16 vCPUs (Intel Xeon)"}], "GGAs": [{"method": "BLYP", "program": "our DFT code", "values": {"formation energy": -1.819}, "minus_measured": {"formation energy": 0.128}, "volume_above_measured_percent": 5.8, "magnetic_order": "antiferromagnetic", "vCPU_hours": 1.4, "longest_run": "Our DFT code, BLYP relaxation (12 atoms, 144 k-points, spin-polarised, 10 steps): 2.2 min on 16 vCPUs (Intel Xeon)"}, {"method": "PBE", "program": "VASP 6.6.1", "values": {"formation energy": -1.671}, "minus_measured": {"formation energy": 0.276}, "volume_above_measured_percent": 2.3, "magnetic_order": "antiferromagnetic"}, {"method": "PBE", "program": "our DFT code", "values": {"formation energy": -1.671}, "minus_measured": {"formation energy": 0.276}, "volume_above_measured_percent": 2.1, "magnetic_order": "antiferromagnetic", "vCPU_hours": 1.2, "longest_run": "Our DFT code, PBE relaxation (12 atoms, 144 k-points, spin-polarised, 8 steps): 53 s on 16 vCPUs (Intel Xeon)"}, {"method": "PBEsol", "program": "our DFT code", "values": {"formation energy": -1.714}, "minus_measured": {"formation energy": 0.233}, "volume_above_measured_percent": -2.8, "magnetic_order": "antiferromagnetic", "vCPU_hours": 2.2, "longest_run": "Our DFT code, PBEsol relaxation (24 atoms, 72 k-points, spin-polarised, 7 steps): 2.0 min on 16 vCPUs (Intel Xeon)"}, {"method": "PBEsol", "program": "VASP 6.6.1", "values": {"formation energy": -1.717}, "minus_measured": {"formation energy": 0.23}, "volume_above_measured_percent": -2.6, "magnetic_order": "antiferromagnetic"}, {"method": "revPBE", "program": "our DFT code", "values": {"formation energy": -1.531}, "minus_measured": {"formation energy": 0.416}, "volume_above_measured_percent": 4.7, "magnetic_order": "antiferromagnetic", "vCPU_hours": 1.2, "longest_run": "Our DFT code, revPBE single point with band energies (24 atoms, 150 k-points, bands at 45 k-points, spin-polarised): 44 s on 16 vCPUs (Intel Xeon)"}, {"method": "RPBE", "program": "our DFT code", "values": {"formation energy": -1.528}, "minus_measured": {"formation energy": 0.419}, "volume_above_measured_percent": 5.7, "magnetic_order": "antiferromagnetic", "vCPU_hours": 1.2, "longest_run": "Our DFT code, RPBE single point (12 atoms, 300 k-points, spin-polarised): 44 s on 4 vCPUs (Intel Xeon)"}], "GGAs with dispersion forces": [{"method": "BEEF-vdW", "program": "VASP 6.6.1", "values": {"formation energy": -1.69}, "minus_measured": {"formation energy": 0.257}, "volume_above_measured_percent": 4.0, "magnetic_order": "antiferromagnetic"}, {"method": "optB86b-vdW", "program": "VASP 6.6.1", "values": {"formation energy": -1.824}, "minus_measured": {"formation energy": 0.123}, "volume_above_measured_percent": -0.8, "magnetic_order": "antiferromagnetic"}, {"method": "optB88-vdW", "program": "VASP 6.6.1", "values": {"formation energy": -1.923}, "minus_measured": {"formation energy": 0.024}, "volume_above_measured_percent": 0.6, "magnetic_order": "antiferromagnetic"}, {"method": "PBE+D3", "program": "our DFT code", "values": {"formation energy": -1.682}, "minus_measured": {"formation energy": 0.265}, "volume_above_measured_percent": -0.1, "magnetic_order": "antiferromagnetic", "vCPU_hours": 1.4, "longest_run": "Our DFT code, PBE+D3 relaxation (12 atoms, 144 k-points, spin-polarised, 7 steps): 63 s on 16 vCPUs (Intel Xeon)"}, {"method": "rev-vdW-DF2", "program": "VASP 6.6.1", "values": {"formation energy": -1.812}, "minus_measured": {"formation energy": 0.135}, "volume_above_measured_percent": -0.4, "magnetic_order": "antiferromagnetic"}, {"method": "revPBE+D3", "program": "our DFT code", "caution": "Some of these results are doubtful; see the notes after them.", "values": {"formation energy": -1.562}, "minus_measured": {"formation energy": 0.385}, "volume_above_measured_percent": 0.6, "magnetic_order": "antiferromagnetic", "vCPU_hours": 1.6, "longest_run": "Our DFT code, revPBE+D3 single point with band energies (24 atoms, 150 k-points, bands at 41 k-points, spin-polarised): 76 s on 16 vCPUs (Intel Xeon)", "notes_on_the_results": {"notes": ["D3's coefficients change steeply with this crystal's size, which may have given it a false cell, energy, modulus or magnetic order."]}}, {"method": "rVV10", "program": "VASP 6.6.1", "values": {"formation energy": -1.89}, "minus_measured": {"formation energy": 0.057}, "volume_above_measured_percent": 3.0, "magnetic_order": "antiferromagnetic"}, {"method": "vdW-DF-cx", "program": "VASP 6.6.1", "values": {"formation energy": -1.751}, "minus_measured": {"formation energy": 0.196}, "volume_above_measured_percent": -1.9, "magnetic_order": "antiferromagnetic"}, {"method": "vdW-DF2", "program": "VASP 6.6.1", "values": {"formation energy": -2.033}, "minus_measured": {"formation energy": -0.086}, "volume_above_measured_percent": 8.0, "magnetic_order": "antiferromagnetic"}, {"method": "vdW-DF3-opt2", "program": "VASP 6.6.1", "values": {"formation energy": -1.846}, "minus_measured": {"formation energy": 0.101}, "volume_above_measured_percent": -0.9, "magnetic_order": "antiferromagnetic"}, {"method": "BEEF-vdW, with its ensemble's spread", "program": "VASP 6.6.1", "relaxed_again_from": "r²SCAN+U", "magnetic_order_of_its_ground_state": "antiferromagnetic", "uncertainty_of_the_calculation": {"formation energy": 0.26}, "values": {"formation energy": -1.69}, "minus_measured": {"formation energy": 0.257}}], "meta-GGAs": [{"method": "LAK", "program": "VASP 6.6.1", "values": {"formation energy": -2.156}, "minus_measured": {"formation energy": -0.209}, "volume_above_measured_percent": 2.6, "magnetic_order": "antiferromagnetic"}, {"method": "MS2", "program": "VASP 6.6.1", "values": {"formation energy": -1.845}, "minus_measured": {"formation energy": 0.102}, "volume_above_measured_percent": -0.9, "magnetic_order": "antiferromagnetic"}, {"method": "revTPSS", "program": "VASP 6.6.1", "notes": ["In our tests this functional took one or more elements, which it isn't run on, to energies that seem too low by over 0.1 eV per atom. A compound could do the same."], "values": {"formation energy": -1.65}, "minus_measured": {"formation energy": 0.297}, "volume_above_measured_percent": -0.5, "magnetic_order": "antiferromagnetic"}, {"method": "r²SCAN", "program": "our DFT code", "values": {"formation energy": -1.992, "cohesive energy": 5.99}, "minus_measured": {"formation energy": -0.045, "cohesive energy": 0.11}, "volume_above_measured_percent": -0.4, "magnetic_order": "antiferromagnetic", "vCPU_hours": 2.0, "longest_run": "Our DFT code, r²SCAN single point with band energies (24 atoms, 150 k-points, bands at 93 k-points, spin-polarised): 2.4 min on 16 vCPUs (Intel Xeon)"}, {"method": "r²SCAN", "program": "VASP 6.6.1", "values": {"formation energy": -1.999, "cohesive energy": 5.97}, "minus_measured": {"formation energy": -0.052, "cohesive energy": 0.09}, "volume_above_measured_percent": -0.2, "magnetic_order": "antiferromagnetic"}, {"method": "r²SCAN", "program": "ABINIT 10.8.3", "notes": ["With this program's PAW files, the formation energies of some oxides, nitrides and fluorides lay 0.04 to 0.07 eV per atom from another program's in tests."], "values": {"formation energy": -1.981}, "minus_measured": {"formation energy": -0.034}, "volume_above_measured_percent": -0.4, "magnetic_order": "antiferromagnetic"}, {"method": "r²SCAN+D3", "program": "our DFT code", "values": {"formation energy": -1.997}, "minus_measured": {"formation energy": -0.05}, "volume_above_measured_percent": -1.3, "magnetic_order": "antiferromagnetic", "vCPU_hours": 1.9, "longest_run": "Our DFT code, r²SCAN+D3 relaxation (12 atoms, 72 k-points, spin-polarised, 8 steps): 1.8 min on 16 vCPUs (Intel Xeon)"}, {"method": "r²SCAN+D4", "program": "our DFT code", "values": {"formation energy": -2.024}, "minus_measured": {"formation energy": -0.077}, "volume_above_measured_percent": -1.2, "magnetic_order": "antiferromagnetic", "vCPU_hours": 2.0, "longest_run": "Our DFT code, r²SCAN+D4 single point with band energies (24 atoms, 150 k-points, bands at 37 k-points, spin-polarised): 2.0 min on 16 vCPUs (Intel Xeon)"}, {"method": "r²SCAN+rVV10", "program": "our DFT code", "values": {"formation energy": -2.033, "cohesive energy": 6.15}, "minus_measured": {"formation energy": -0.086, "cohesive energy": 0.27}, "volume_above_measured_percent": -1.5, "magnetic_order": "antiferromagnetic", "vCPU_hours": 2.1, "longest_run": "Our DFT code, r²SCAN+rVV10 relaxation (12 atoms, 72 k-points, spin-polarised, 8 steps): 2.2 min on 16 vCPUs (Intel Xeon)"}, {"method": "r²SCAN+rVV10, corrected for spin–orbit coupling", "program": "our DFT code", "structure_from": "r²SCAN+rVV10", "spin_orbit_shift_from": {"formation energy": "r²SCAN+rVV10+SOC in our DFT code", "cohesive energy": "r²SCAN+rVV10+SOC in our DFT code"}, "values": {"formation energy": -2.024, "cohesive energy": 6.07}, "minus_measured": {"formation energy": -0.077, "cohesive energy": 0.19}, "vCPU_hours": 0.42, "longest_run": "Our DFT code, r²SCAN+rVV10+SOC single point with band energies (24 atoms, 24 k-points, bands at 14 k-points): 95 s on 16 vCPUs (Intel Xeon)"}, {"method": "r²SCAN, corrected for spin–orbit coupling", "program": "our DFT code", "structure_from": "r²SCAN", "spin_orbit_shift_from": {"formation energy": "r²SCAN+SOC in our DFT code", "cohesive energy": "r²SCAN+SOC in our DFT code"}, "values": {"formation energy": -1.982, "cohesive energy": 5.9}, "minus_measured": {"formation energy": -0.035, "cohesive energy": 0.02}, "vCPU_hours": 0.47, "longest_run": "Our DFT code, r²SCAN+SOC single point with band energies (24 atoms, 24 k-points, bands at 14 k-points): 1.8 min on 16 vCPUs (Intel Xeon)"}], "functionals with a Hubbard U": [{"method": "PBE+U", "program": "our DFT code", "is_fitted_to_such_measurements": true, "notes": ["The reference energies of O₂, F₂, Cl₂ and each metal with a U, and most values of U, were fitted to measured formation enthalpies, which may have included this crystal's."], "values": {"formation energy": -1.91}, "minus_measured": {"formation energy": 0.037}, "volume_above_measured_percent": 5.1, "magnetic_order": "antiferromagnetic", "vCPU_hours": 1.3, "longest_run": "Our DFT code, PBE+U single point (12 atoms, 300 k-points, spin-polarised): 2.7 min on 4 vCPUs (Intel Xeon)"}, {"method": "r²SCAN+U", "program": "our DFT code", "is_fitted_to_such_measurements": true, "notes": ["The formation energy isn't corrected for the coupling, since this method fits the reference for elemental W to measurements.", "The reference energies of O₂, F₂, Cl₂ and each metal with a U, and most values of U, were fitted to measured formation enthalpies, which may have included this crystal's."], "values": {"formation energy": -1.94}, "minus_measured": {"formation energy": 0.007}, "volume_above_measured_percent": 0.7, "magnetic_order": "antiferromagnetic", "vCPU_hours": 2.6, "longest_run": "Our DFT code, r²SCAN+U relaxation (12 atoms, 72 k-points, spin-polarised, 8 steps): 2.9 min on 16 vCPUs (Intel Xeon)"}], "hybrid functionals": [{"method": "B3LYP", "program": "our DFT code", "values": {"formation energy": -2.077}, "minus_measured": {"formation energy": -0.13}, "volume_above_measured_percent": 3.3, "magnetic_order": "antiferromagnetic", "vCPU_hours": 17, "longest_run": "Our DFT code, B3LYP relaxation (24 atoms, 24 k-points, spin-polarised, 7 steps): 27 min on 16 vCPUs (AMD EPYC)"}, {"method": "HSE06", "program": "our DFT code", "values": {"formation energy": -1.956}, "minus_measured": {"formation energy": -0.009}, "volume_above_measured_percent": 0.4, "magnetic_order": "antiferromagnetic", "vCPU_hours": 18, "longest_run": "Our DFT code, HSE06 relaxation (24 atoms, 24 k-points, spin-polarised, 7 steps): 27 min on 16 vCPUs (AMD EPYC)", "notes_on_the_results": {"notes": ["Its formation energy is from fcc Ni (space group Fm-3m, antiferromagnetic in the lowest state that our search found in HSE06, unlike the real metal), bcc W (space group Im-3m) and O₂ molecules."]}}, {"method": "HSE06+D3", "program": "our DFT code", "caution": "Some of these results are doubtful; see the notes after them.", "values": {"formation energy": -1.923}, "minus_measured": {"formation energy": 0.024}, "volume_above_measured_percent": -1.6, "magnetic_order": "antiferromagnetic", "vCPU_hours": 16, "longest_run": "Our DFT code, HSE06+D3 relaxation (24 atoms, 24 k-points, spin-polarised, 6 steps): 25 min on 16 vCPUs (AMD EPYC)", "notes_on_the_results": {"notes": ["D3's coefficients change steeply with this crystal's size, which may have given it a false cell, energy, modulus or magnetic order."]}}, {"method": "HSEsol", "program": "our DFT code", "values": {"formation energy": -1.997}, "minus_measured": {"formation energy": -0.05}, "volume_above_measured_percent": -2.6, "magnetic_order": "antiferromagnetic", "vCPU_hours": 15, "longest_run": "Our DFT code, HSEsol relaxation (24 atoms, 24 k-points, spin-polarised, 5 steps): 24 min on 16 vCPUs (Intel Xeon)"}, {"method": "PBE0", "program": "our DFT code", "values": {"formation energy": -1.967}, "minus_measured": {"formation energy": -0.02}, "volume_above_measured_percent": 0.3, "magnetic_order": "antiferromagnetic", "vCPU_hours": 22, "longest_run": "Our DFT code, PBE0 relaxation (24 atoms, 24 k-points, spin-polarised, 7 steps): 30 min on 16 vCPUs (AMD EPYC)", "notes_on_the_results": {"notes": ["Its formation energy is from fcc Ni (space group Fm-3m, antiferromagnetic in the lowest state that our search found in PBE0, unlike the real metal), bcc W (space group Im-3m) and O₂ molecules."]}}, {"method": "r²SCAN0", "program": "our DFT code", "values": {"formation energy": -2.183}, "minus_measured": {"formation energy": -0.236}, "volume_above_measured_percent": -1.1, "magnetic_order": "antiferromagnetic", "vCPU_hours": 19, "longest_run": "Our DFT code, r²SCAN0 relaxation (12 atoms, 48 k-points, spin-polarised, 9 steps): 19 min on 16 vCPUs (Intel Xeon)", "notes_on_the_results": {"notes": ["Its formation energy is from fcc Ni (space group Fm-3m, antiferromagnetic in the lowest state that our search found in r²SCAN0, unlike the real metal), bcc W (space group Im-3m) and O₂ molecules."]}}, {"method": "r²SCANh", "program": "our DFT code", "values": {"formation energy": -2.076}, "minus_measured": {"formation energy": -0.129}, "volume_above_measured_percent": -0.7, "magnetic_order": "antiferromagnetic", "vCPU_hours": 17, "longest_run": "Our DFT code, r²SCANh relaxation (24 atoms, 24 k-points, spin-polarised, 5 steps): 22 min on 16 vCPUs (Intel Xeon)"}, {"method": "HSE06, corrected for spin–orbit coupling", "program": "our DFT code", "structure_from": "HSE06", "spin_orbit_shift_from": {"formation energy": "r²SCAN+SOC in our DFT code"}, "values": {"formation energy": -1.946}, "minus_measured": {"formation energy": 0.001}, "vCPU_hours": 0.73, "longest_run": "Our DFT code, r²SCAN+SOC single point with band energies (24 atoms, 24 k-points, bands at 14 k-points): 2.7 min on 16 vCPUs (AMD EPYC)", "notes_on_the_results": {"notes": ["Its formation energy is from fcc Ni (space group Fm-3m, antiferromagnetic in the lowest state that our search found in HSE06, unlike the real metal), bcc W (space group Im-3m) and O₂ molecules."]}}]}, "without_a_value": [{"methods": ["AM05 in VASP"], "why": "It ran, and gave no value of this that we count. Its report says: Elemental O couldn't be calculated in AM05, so there is no formation energy."}, {"methods": ["SCAN in VASP"], "why": "Our set-up doesn't run it."}, {"methods": ["r²SCAN-L in VASP"], "why": "Our set-up doesn't run it."}, {"methods": ["OFR2 in VASP"], "why": "Our set-up doesn't run it."}, {"methods": ["AFQMC on cohesion"], "why": "Our set-up doesn't run it: This set-up of AFQMC has no energy for a free atom of Ni."}, {"methods": ["diffusion Monte Carlo on cohesion"], "why": "Our set-up doesn't run it: As it's set up here, diffusion Monte Carlo takes only an insulator without moments, and this crystal isn't one."}, {"methods": ["the RPA on formation and cohesion"], "why": "Our set-up doesn't run it: For the magnetic cell of this crystal, with 24 atoms in 254 Å³, one of the RPA's runs could outlast the 20 hours on 32 vCPUs that a run is given here. The time also goes by a cell's electrons and its symmetry, and is longer for a metal, a magnet or a narrow gap, which take a finer k-mesh here."}]}